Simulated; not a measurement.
{"formula": "NiI2", "space_group": "R-3m", "property": "magnetic order and moments", "units": {"spin moment of Ni": "μB"}, "notes": ["A real order can be non-collinear, or repeat over a longer distance than any of the few arrangements that are calculated.", "An ordered moment that is measured by neutrons includes the orbital part, and in an antiferromagnet is lowered by zero-point fluctuations of the spins, while a calculated one is the spin within a sphere.", "An atom's calculated moment is the spin within a sphere whose radius is about 0.4 of its shortest bond. That isn't what is measured: in an ionic crystal it leaves out part of the ion's spin, a tenth in one test. So no difference from a measured moment is worked out.", "A calculated order is given here only by its sort, so an antiferromagnetic one may have another pattern than the measured one.", "A ground state's magnetic order is among collinear orders.", "A ground state's spin moment of Ni is of the spin within an atomic sphere.", "A hybrid's magnetic order is among a few collinear orders from r²SCAN's search.", "The starting structure is a calculated one from the Materials Project, with 3 atoms in the primitive cell.", "The ground states with a U are in r²SCAN+U+rVV10 (U = 2.4 eV on Ni) and PBE+U (U = 6.2 eV on Ni).", "Each ground state has the lowest of a few collinear magnetic orders, which needn't be the real crystal's.", "A method without structure_from relaxed the crystal itself. Its time sums all of its runs on this crystal, with any search of magnetic orders. A method with structure_from starts from that ground state, whose runs its time leaves out, and so does one with relaxed_again_from, which then relaxes the crystal by its own method. Runs on elements and free atoms, which many crystals share, are mostly left out too. Machines differ, so like runs' times can differ severalfold. K-points are counted before symmetry."], "caution": "Some of these results are doubtful; see the notes after them.", "measured": [{"quantity": "magnetic order", "value": "antiferromagnetic", "conditions": "in a spiral, k = (0.138, 0, 1.457), by neutron diffraction, at low temperature", "source": "quoted by Son et al., arXiv:2112.11692, 2021"}, {"quantity": "ordered moment of Ni", "value": 1.6, "conditions": "at 4.2 K", "source": "quoted by McGuire, arXiv:1704.08225, 2017"}], "calculated": {"the local density approximation": [{"method": "LDA", "program": "our DFT code", "notes": ["The ground state's runs didn't search the filling of the open d or f shell, so a state of lower energy, perhaps with a gap, may have been missed."], "values": {"magnetic order": "antiferromagnetic", "spin moment of Ni": 0.91}, "vCPU_hours": 2.9, "longest_run": "Our DFT code, LDA relaxation (3 atoms, 400 k-points, spin-polarised, 14 steps): 3.7 min on 4 vCPUs (AMD EPYC)"}], "GGAs": [{"method": "BLYP", "program": "our DFT code", "qualified_as": {"magnetic order": "undecided"}, "caution": "Some of these results are doubtful; see the notes after them.", "values": {"magnetic order": "ferromagnetic", "spin moment of Ni": 1.29}, "vCPU_hours": 0.54, "longest_run": "Our DFT code, BLYP relaxation, unconverged (3 atoms, 242 k-points, spin-polarised, 30 steps): 1.9 min on 4 vCPUs (AMD EPYC)"}, {"method": "PBE", "program": "VASP 6.6.1", "values": {"magnetic order": "antiferromagnetic", "spin moment of Ni": 1.26}}, {"method": "PBE", "program": "our DFT code", "values": {"magnetic order": "antiferromagnetic", "spin moment of Ni": 1.26}, "vCPU_hours": 1.1, "longest_run": "Our DFT code, PBE relaxation (12 atoms, 48 k-points, spin-polarised, 22 steps): 95 s on 16 vCPUs (AMD EPYC)"}, {"method": "PBEsol", "program": "our DFT code", "values": {"magnetic order": "antiferromagnetic", "spin moment of Ni": 1.11}, "vCPU_hours": 2.3, "longest_run": "Our DFT code, PBEsol relaxation (12 atoms, 60 k-points, spin-polarised, 13 steps): 4.0 min on 16 vCPUs (AMD EPYC)"}, {"method": "PBEsol", "program": "VASP 6.6.1", "notes": ["The ground state's runs didn't search the filling of the open d or f shell, so a state of lower energy, perhaps with a gap, may have been missed."], "values": {"magnetic order": "antiferromagnetic", "spin moment of Ni": 1.16}}, {"method": "revPBE", "program": "our DFT code", "qualified_as": {"magnetic order": "undecided"}, "caution": "Some of these results are doubtful; see the notes after them.", "values": {"magnetic order": "ferromagnetic", "spin moment of Ni": 1.3}, "vCPU_hours": 0.63, "longest_run": "Our DFT code, revPBE relaxation (3 atoms, 242 k-points, spin-polarised, 20 steps): 75 s on 4 vCPUs (AMD EPYC)"}, {"method": "RPBE", "program": "our DFT code", "qualified_as": {"magnetic order": "undecided"}, "caution": "Some of these results are doubtful; see the notes after them.", "values": {"magnetic order": "antiferromagnetic", "spin moment of Ni": 1.31}, "vCPU_hours": 0.51, "longest_run": "Our DFT code, RPBE relaxation (3 atoms, 242 k-points, spin-polarised, 17 steps): 58 s on 4 vCPUs (AMD EPYC)"}], "GGAs with dispersion forces": [{"method": "BEEF-vdW", "program": "VASP 6.6.1", "values": {"magnetic order": "antiferromagnetic", "spin moment of Ni": 1.28}}, {"method": "optB86b-vdW", "program": "VASP 6.6.1", "values": {"magnetic order": "antiferromagnetic", "spin moment of Ni": 1.19}}, {"method": "optB88-vdW", "program": "VASP 6.6.1", "values": {"magnetic order": "antiferromagnetic", "spin moment of Ni": 1.22}}, {"method": "PBE+D3", "program": "our DFT code", "values": {"magnetic order": "antiferromagnetic", "spin moment of Ni": 1.2}, "vCPU_hours": 0.46, "longest_run": "Our DFT code, PBE+D3 relaxation (3 atoms, 242 k-points, spin-polarised, 10 steps): 52 s on 4 vCPUs (AMD EPYC)"}, {"method": "rev-vdW-DF2", "program": "VASP 6.6.1", "values": {"magnetic order": "antiferromagnetic", "spin moment of Ni": 1.19}}, {"method": "revPBE+D3", "program": "our DFT code", "caution": "Some of these results are doubtful; see the notes after them.", "values": {"magnetic order": "antiferromagnetic", "spin moment of Ni": 1.21}, "vCPU_hours": 0.53, "longest_run": "Our DFT code, revPBE+D3 relaxation (3 atoms, 2,916 k-points, spin-polarised, 3 steps): 48 s on 16 vCPUs (AMD EPYC)", "notes_on_the_results": {"notes": ["D3's coefficients change steeply with this crystal's size, which may have given it a false cell, energy, modulus or magnetic order."]}}, {"method": "rVV10", "program": "VASP 6.6.1", "values": {"magnetic order": "antiferromagnetic", "spin moment of Ni": 1.24}}, {"method": "vdW-DF-cx", "program": "VASP 6.6.1", "values": {"magnetic order": "antiferromagnetic", "spin moment of Ni": 1.17}}, {"method": "vdW-DF2", "program": "VASP 6.6.1", "values": {"magnetic order": "antiferromagnetic", "spin moment of Ni": 1.28}}, {"method": "vdW-DF3-opt2", "program": "VASP 6.6.1", "values": {"magnetic order": "antiferromagnetic", "spin moment of Ni": 1.18}}], "meta-GGAs": [{"method": "LAK", "program": "VASP 6.6.1", "values": {"magnetic order": "antiferromagnetic", "spin moment of Ni": 1.49}}, {"method": "MS2", "program": "VASP 6.6.1", "values": {"magnetic order": "antiferromagnetic", "spin moment of Ni": 1.44}}, {"method": "OFR2", "program": "VASP 6.6.1", "qualified_as": {"magnetic order": "its energy against the other sort of order wasn't established"}, "values": {"magnetic order": "antiferromagnetic", "spin moment of Ni": 1.32}}, {"method": "revTPSS", "program": "VASP 6.6.1", "qualified_as": {"magnetic order": "undecided"}, "caution": "Some of these results are doubtful; see the notes after them.", "values": {"magnetic order": "ferromagnetic", "spin moment of Ni": 1.33}}, {"method": "r²SCAN", "program": "our DFT code", "values": {"magnetic order": "antiferromagnetic", "spin moment of Ni": 1.42}, "vCPU_hours": 0.66, "longest_run": "Our DFT code, r²SCAN relaxation (6 atoms, 256 k-points, spin-polarised, 8 steps): 79 s on 16 vCPUs (Intel Xeon)"}, {"method": "r²SCAN", "program": "VASP 6.6.1", "values": {"magnetic order": "antiferromagnetic", "spin moment of Ni": 1.42}}, {"method": "r²SCAN", "program": "ABINIT 10.8.3", "values": {"magnetic order": "antiferromagnetic", "spin moment of Ni": 1.43}}, {"method": "r²SCAN+D3", "program": "our DFT code", "caution": "Some of these results are doubtful; see the notes after them.", "values": {"magnetic order": "antiferromagnetic", "spin moment of Ni": 1.41}, "vCPU_hours": 0.8, "longest_run": "Our DFT code, r²SCAN+D3 relaxation (3 atoms, 512 k-points, spin-polarised, 5 steps): 2.0 min on 4 vCPUs (AMD EPYC)"}, {"method": "r²SCAN+D4", "program": "our DFT code", "caution": "Some of these results are doubtful; see the notes after them.", "values": {"magnetic order": "antiferromagnetic", "spin moment of Ni": 1.41}, "vCPU_hours": 0.75, "longest_run": "Our DFT code, r²SCAN+D4 relaxation (3 atoms, 500 k-points, spin-polarised, 5 steps): 1.7 min on 4 vCPUs (AMD EPYC)"}, {"method": "r²SCAN+rVV10", "program": "our DFT code", "caution": "Some of these results are doubtful; see the notes after them.", "values": {"magnetic order": "antiferromagnetic", "spin moment of Ni": 1.4}, "vCPU_hours": 1.2, "longest_run": "Our DFT code, r²SCAN+rVV10 relaxation (6 atoms, 256 k-points, spin-polarised, 9 steps): 74 s on 16 vCPUs (AMD EPYC)"}], "functionals with a Hubbard U": [{"method": "PBE+U", "program": "our DFT code", "values": {"magnetic order": "antiferromagnetic", "spin moment of Ni": 1.56}, "vCPU_hours": 0.35, "longest_run": "Our DFT code, PBE+U relaxation (3 atoms, 100 k-points, spin-polarised, 15 steps): 47 s on 4 vCPUs (AMD EPYC)"}, {"method": "r²SCAN+U+rVV10", "program": "our DFT code", "values": {"magnetic order": "antiferromagnetic", "spin moment of Ni": 1.52}, "vCPU_hours": 1.1, "longest_run": "Our DFT code, r²SCAN+U+rVV10 relaxation (3 atoms, 100 k-points, spin-polarised, 11 steps): 76 s on 4 vCPUs (AMD EPYC)"}], "hybrid functionals": [{"method": "B3LYP", "program": "our DFT code", "qualified_as": {"magnetic order": "undecided"}, "caution": "Some of these results are doubtful; see the notes after them.", "values": {"magnetic order": "antiferromagnetic", "spin moment of Ni": 1.5}, "vCPU_hours": 15, "longest_run": "Our DFT code, B3LYP relaxation (6 atoms, 49 k-points, spin-polarised, 19 steps): 29 min on 16 vCPUs (AMD EPYC)"}, {"method": "HSE06", "program": "our DFT code", "qualified_as": {"magnetic order": "undecided"}, "values": {"magnetic order": "antiferromagnetic", "spin moment of Ni": 1.55}, "vCPU_hours": 9.4, "longest_run": "Our DFT code, HSE06 relaxation (6 atoms, 49 k-points, spin-polarised, 9 steps): 11 min on 16 vCPUs (AMD EPYC)"}, {"method": "HSE06+D3", "program": "our DFT code", "values": {"magnetic order": "antiferromagnetic", "spin moment of Ni": 1.52}, "vCPU_hours": 5.8, "longest_run": "Our DFT code, HSE06+D3 relaxation (6 atoms, 49 k-points, spin-polarised, 8 steps): 9.6 min on 16 vCPUs (AMD EPYC)"}, {"method": "HSEsol", "program": "our DFT code", "values": {"magnetic order": "antiferromagnetic", "spin moment of Ni": 1.5}, "vCPU_hours": 6.5, "longest_run": "Our DFT code, HSEsol relaxation (6 atoms, 49 k-points, spin-polarised, 8 steps): 10 min on 16 vCPUs (AMD EPYC)"}, {"method": "PBE0", "program": "our DFT code", "qualified_as": {"magnetic order": "undecided"}, "values": {"magnetic order": "antiferromagnetic", "spin moment of Ni": 1.55}, "vCPU_hours": 8.1, "longest_run": "Our DFT code, PBE0 relaxation (3 atoms, 98 k-points, spin-polarised, 11 steps): 10 min on 16 vCPUs (AMD EPYC)"}, {"method": "r²SCAN0", "program": "our DFT code", "values": {"magnetic order": "antiferromagnetic", "spin moment of Ni": 1.64}, "vCPU_hours": 5.4, "longest_run": "Our DFT code, r²SCAN0 relaxation (6 atoms, 49 k-points, spin-polarised, 6 steps): 5.8 min on 16 vCPUs (Intel Xeon)"}, {"method": "r²SCANh", "program": "our DFT code", "values": {"magnetic order": "antiferromagnetic", "spin moment of Ni": 1.51}, "vCPU_hours": 5.0, "longest_run": "Our DFT code, r²SCANh relaxation (6 atoms, 49 k-points, spin-polarised, 6 steps): 8.1 min on 16 vCPUs (AMD EPYC)"}]}, "without_a_value": [{"methods": ["AM05 in VASP", "r²SCAN-L in VASP"], "why": "It gave no result. The electrons did not reach self-consistency."}, {"methods": ["SCAN in VASP"], "why": "Our set-up doesn't run it."}], "notes_on_the_results": {"notes_on_several_methods": [{"methods": ["BLYP", "revPBE", "revTPSS", "B3LYP"], "note": "Its relaxation moved far from the starting structure, so its bonding may differ from the real crystal's."}, {"methods": ["BLYP", "revPBE", "RPBE", "revTPSS", "B3LYP"], "note": "Its layers, chains or molecules are all but unbound in this functional, so its volume probably depends on where the relaxation stopped."}, {"methods": ["revPBE+D3", "r²SCAN in ABINIT 10.8.3", "r²SCAN+D3", "r²SCAN+D4", "r²SCAN+rVV10"], "note": "By our own fit to the orders' energies, the couplings compete. So a non-collinear order, which this search leaves out, may be lower."}]}}